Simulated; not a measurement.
{"formula": "Yb", "space_group": "Fm-3m", "property": "cell", "units": {"volume": "Å³ per atom", "a": "Å"}, "notes": ["The measured volume is a single paper's, mostly at room temperature, and other papers' can differ from it by 1 or 2%.", "A calculated cell leaves out zero-point and thermal expansion, unless its method names them.", "The starting structure is a measured one from the Crystallography Open Database, with 1 atom in the primitive cell.", "A method without structure_from relaxed the crystal itself. Its time sums all of its runs on this crystal, with any search of magnetic orders. A method with structure_from starts from that ground state, whose runs its time leaves out, and so does one with relaxed_again_from, which then relaxes the crystal by its own method. Runs on elements and free atoms, which many crystals share, are mostly left out too. Machines differ, so like runs' times can differ severalfold. K-points are counted before symmetry."], "measured": [{"quantity": "volume", "value": 41.28, "conditions": "at an unlisted temperature", "source": "Spedding et al., Acta Crystallographica, 1956; COD 9010997"}, {"quantity": "a", "value": 5.486, "conditions": "at an unlisted temperature", "source": "Spedding et al., Acta Crystallographica, 1956; COD 9010997"}], "calculated": {"the local density approximation": [{"method": "LDA", "program": "our DFT code", "values": {"volume": 29.69, "a": 4.915}, "minus_measured": {"volume": -11.59, "a": -0.571}, "volume_above_measured_percent": -28.1, "vCPU_hours": 0.029, "longest_run": "Our DFT code, LDA relaxation (1 atom, 432 k-points, 10 steps): 6 s on 4 vCPUs (AMD EPYC)"}], "GGAs": [{"method": "AM05", "program": "VASP 6.6.1", "values": {"volume": 33.21, "a": 5.103}, "minus_measured": {"volume": -8.07, "a": -0.383}, "volume_above_measured_percent": -19.5}, {"method": "BLYP", "program": "our DFT code", "values": {"volume": 37.28, "a": 5.303}, "minus_measured": {"volume": -4.0, "a": -0.183}, "volume_above_measured_percent": -9.7, "vCPU_hours": 0.027, "longest_run": "Our DFT code, BLYP relaxation (1 atom, 18×18×18 k-mesh, 2 steps): 6 s on 4 vCPUs (AMD EPYC)"}, {"method": "PBE", "program": "our DFT code", "values": {"volume": 35.64, "a": 5.224}, "minus_measured": {"volume": -5.64, "a": -0.262}, "volume_above_measured_percent": -13.7, "vCPU_hours": 0.033, "longest_run": "Our DFT code, PBE relaxation (1 atom, 14×14×14 k-mesh, 4 steps): 8 s on 4 vCPUs (AMD EPYC)"}, {"method": "PBEsol", "program": "our DFT code", "notes": ["PBEsol puts Yb's filled 4f levels too high, which narrows the gap of a compound of divalent Yb or closes it, and its volume can be 10% too small."], "values": {"volume": 32.58, "a": 5.07}, "minus_measured": {"volume": -8.7, "a": -0.416}, "volume_above_measured_percent": -21.1, "vCPU_hours": 0.031, "longest_run": "Our DFT code, PBEsol relaxation (1 atom, 19×19×19 k-mesh, 4 steps): 9 s on 4 vCPUs (AMD EPYC)"}, {"method": "revPBE", "program": "our DFT code", "values": {"volume": 37.8, "a": 5.327}, "minus_measured": {"volume": -3.48, "a": -0.159}, "volume_above_measured_percent": -8.4, "vCPU_hours": 0.03, "longest_run": "Our DFT code, revPBE relaxation (1 atom, 2,000 k-points, 9 steps): 9 s on 4 vCPUs (AMD EPYC)"}, {"method": "RPBE", "program": "our DFT code", "values": {"volume": 38.58, "a": 5.364}, "minus_measured": {"volume": -2.7, "a": -0.122}, "volume_above_measured_percent": -6.5, "vCPU_hours": 0.043, "longest_run": "Our DFT code, RPBE relaxation (1 atom, 2,000 k-points, spin-polarised, 9 steps): 20 s on 4 vCPUs (AMD EPYC)"}], "GGAs with dispersion forces": [{"method": "BEEF-vdW", "program": "VASP 6.6.1", "values": {"volume": 36.81, "a": 5.281}, "minus_measured": {"volume": -4.47, "a": -0.205}, "volume_above_measured_percent": -10.8}, {"method": "optB86b-vdW", "program": "VASP 6.6.1", "values": {"volume": 33.13, "a": 5.098}, "minus_measured": {"volume": -8.15, "a": -0.388}, "volume_above_measured_percent": -19.7}, {"method": "optB88-vdW", "program": "VASP 6.6.1", "values": {"volume": 33.49, "a": 5.117}, "minus_measured": {"volume": -7.79, "a": -0.369}, "volume_above_measured_percent": -18.9}, {"method": "PBE+D3", "program": "our DFT code", "values": {"volume": 33.0, "a": 5.091}, "minus_measured": {"volume": -8.28, "a": -0.395}, "volume_above_measured_percent": -20.1, "vCPU_hours": 0.033, "longest_run": "Our DFT code, PBE+D3 relaxation (1 atom, 19×19×19 k-mesh, 4 steps): 8 s on 4 vCPUs (AMD EPYC)"}, {"method": "rev-vdW-DF2", "program": "VASP 6.6.1", "values": {"volume": 33.28, "a": 5.106}, "minus_measured": {"volume": -8.0, "a": -0.38}, "volume_above_measured_percent": -19.4}, {"method": "revPBE+D3", "program": "our DFT code", "values": {"volume": 33.06, "a": 5.094}, "minus_measured": {"volume": -8.22, "a": -0.392}, "volume_above_measured_percent": -19.9, "vCPU_hours": 0.038, "longest_run": "Our DFT code, revPBE+D3 relaxation (1 atom, 2,000 k-points, 9 steps): 10 s on 4 vCPUs (AMD EPYC)"}, {"method": "rVV10", "program": "VASP 6.6.1", "values": {"volume": 33.3, "a": 5.107}, "minus_measured": {"volume": -7.98, "a": -0.379}, "volume_above_measured_percent": -19.3}, {"method": "vdW-DF-cx", "program": "VASP 6.6.1", "values": {"volume": 32.51, "a": 5.066}, "minus_measured": {"volume": -8.77, "a": -0.42}, "volume_above_measured_percent": -21.2}, {"method": "vdW-DF2", "program": "VASP 6.6.1", "values": {"volume": 36.65, "a": 5.273}, "minus_measured": {"volume": -4.63, "a": -0.213}, "volume_above_measured_percent": -11.2}, {"method": "vdW-DF3-opt2", "program": "VASP 6.6.1", "values": {"volume": 32.92, "a": 5.088}, "minus_measured": {"volume": -8.36, "a": -0.398}, "volume_above_measured_percent": -20.2}], "meta-GGAs": [{"method": "LAK", "program": "VASP 6.6.1", "values": {"volume": 36.82, "a": 5.281}, "minus_measured": {"volume": -4.46, "a": -0.205}, "volume_above_measured_percent": -10.8}, {"method": "MS2", "program": "VASP 6.6.1", "values": {"volume": 32.31, "a": 5.056}, "minus_measured": {"volume": -8.97, "a": -0.43}, "volume_above_measured_percent": -21.7}, {"method": "OFR2", "program": "VASP 6.6.1", "values": {"volume": 33.25, "a": 5.104}, "minus_measured": {"volume": -8.03, "a": -0.382}, "volume_above_measured_percent": -19.4}, {"method": "revTPSS", "program": "VASP 6.6.1", "values": {"volume": 32.04, "a": 5.042}, "minus_measured": {"volume": -9.24, "a": -0.444}, "volume_above_measured_percent": -22.4}, {"method": "r²SCAN", "program": "our DFT code", "values": {"volume": 35.13, "a": 5.199}, "minus_measured": {"volume": -6.15, "a": -0.287}, "volume_above_measured_percent": -14.9, "vCPU_hours": 0.11, "longest_run": "Our DFT code, r²SCAN relaxation (1 atom, 2,000 k-points, spin-polarised, 9 steps): 63 s on 4 vCPUs (AMD EPYC)"}, {"method": "r²SCAN", "program": "VASP 6.6.1", "values": {"volume": 34.85, "a": 5.185}, "minus_measured": {"volume": -6.43, "a": -0.301}, "volume_above_measured_percent": -15.6}, {"method": "r²SCAN+D3", "program": "our DFT code", "values": {"volume": 33.95, "a": 5.14}, "minus_measured": {"volume": -7.33, "a": -0.346}, "volume_above_measured_percent": -17.8, "vCPU_hours": 0.11, "longest_run": "Our DFT code, r²SCAN+D3 relaxation (1 atom, 2,000 k-points, spin-polarised, 9 steps): 64 s on 4 vCPUs (AMD EPYC)"}, {"method": "r²SCAN+D4", "program": "our DFT code", "values": {"volume": 34.68, "a": 5.177}, "minus_measured": {"volume": -6.6, "a": -0.309}, "volume_above_measured_percent": -16.0, "vCPU_hours": 0.12, "longest_run": "Our DFT code, r²SCAN+D4 relaxation (1 atom, 2,000 k-points, spin-polarised, 9 steps): 67 s on 4 vCPUs (AMD EPYC)"}, {"method": "r²SCAN+rVV10", "program": "our DFT code", "values": {"volume": 34.01, "a": 5.143}, "minus_measured": {"volume": -7.27, "a": -0.343}, "volume_above_measured_percent": -17.6, "vCPU_hours": 0.19, "longest_run": "Our DFT code, r²SCAN+rVV10 relaxation (1 atom, 2,000 k-points, spin-polarised, 9 steps): 98 s on 4 vCPUs (AMD EPYC)"}], "hybrid functionals": [{"method": "B3LYP", "program": "our DFT code", "values": {"volume": 41.94, "a": 5.515}, "minus_measured": {"volume": 0.66, "a": 0.029}, "volume_above_measured_percent": 1.6, "vCPU_hours": 1.4, "longest_run": "Our DFT code, B3LYP relaxation (1 atom, 11×11×11 k-mesh, 8 steps): 3.1 min on 16 vCPUs (Intel Xeon)"}, {"method": "HSE06", "program": "our DFT code", "values": {"volume": 43.94, "a": 5.601}, "minus_measured": {"volume": 2.66, "a": 0.115}, "volume_above_measured_percent": 6.4, "vCPU_hours": 0.91, "longest_run": "Our DFT code, HSE06 relaxation (1 atom, 11×11×11 k-mesh, 8 steps): 2.0 min on 16 vCPUs (AMD EPYC)"}, {"method": "HSE06+D3", "program": "our DFT code", "values": {"volume": 37.87, "a": 5.33}, "minus_measured": {"volume": -3.41, "a": -0.156}, "volume_above_measured_percent": -8.3, "vCPU_hours": 0.62, "longest_run": "Our DFT code, r²SCAN+rVV10 relaxation (1 atom, 2,000 k-points, spin-polarised, 9 steps): 98 s on 4 vCPUs (AMD EPYC)"}, {"method": "HSEsol", "program": "our DFT code", "values": {"volume": 40.32, "a": 5.443}, "minus_measured": {"volume": -0.96, "a": -0.043}, "volume_above_measured_percent": -2.3, "vCPU_hours": 0.58, "longest_run": "Our DFT code, HSEsol relaxation (1 atom, 11×11×11 k-mesh, 7 steps): 96 s on 16 vCPUs (AMD EPYC)"}, {"method": "PBE0", "program": "our DFT code", "values": {"volume": 41.81, "a": 5.51}, "minus_measured": {"volume": 0.53, "a": 0.024}, "volume_above_measured_percent": 1.3, "vCPU_hours": 1.7, "longest_run": "Our DFT code, PBE0 single point with band energies (1 atom, 7×7×7 k-mesh, bands at 14 k-points): 2.0 min on 16 vCPUs (AMD EPYC)"}, {"method": "r²SCAN0", "program": "our DFT code", "values": {"volume": 43.42, "a": 5.58}, "minus_measured": {"volume": 2.14, "a": 0.094}, "volume_above_measured_percent": 5.2, "vCPU_hours": 1.9, "longest_run": "Our DFT code, r²SCAN0 relaxation (1 atom, 11×11×11 k-mesh, 10 steps): 4.5 min on 16 vCPUs (Intel Xeon)"}, {"method": "r²SCANh", "program": "our DFT code", "values": {"volume": 37.81, "a": 5.328}, "minus_measured": {"volume": -3.47, "a": -0.158}, "volume_above_measured_percent": -8.4, "vCPU_hours": 1.7, "longest_run": "Our DFT code, r²SCANh relaxation (1 atom, 11×11×11 k-mesh, 5 steps): 1.8 min on 16 vCPUs (Intel Xeon)"}]}, "without_a_value": [{"methods": ["SCAN in VASP"], "why": "It gave no result. The electrons did not reach self-consistency."}]}